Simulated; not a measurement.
{"formula": "RuSe2", "space_group": "Pa-3", "property": "formation and cohesive energy", "units": {"formation energy": "eV per atom", "cohesive energy": "eV per atom"}, "notes": ["A measured enthalpy of formation is usually for about 298 K, and from the elements in their standard states. It includes zero-point motion and the heat that the compound and its elements take up from 0 K, which a calculated formation energy leaves out.", "The measured volume is a single paper's, mostly at room temperature, and other papers' can differ from it by 1 or 2%.", "The starting structure is a measured one from the Crystallography Open Database, with 12 atoms in the primitive cell.", "A method without structure_from relaxed the crystal itself. Its time sums all of its runs on this crystal, with any search of magnetic orders. A method with structure_from starts from that ground state, whose runs its time leaves out, and so does one with relaxed_again_from, which then relaxes the crystal by its own method. Runs on elements and free atoms, which many crystals share, are mostly left out too. Machines differ, so like runs' times can differ severalfold. K-points are counted before symmetry."], "measured": [{"quantity": "enthalpy of formation", "value": -0.56, "conditions": "at 298 K, from decomposition pressures, taken here to be of the form with space group Pa-3", "source": "Svendsen et al., The Journal of Chemical Thermodynamics, 1987"}, {"quantity": "cohesive energy", "value": 4.42, "conditions": "as an enthalpy, which we made from the first enthalpy of formation above and the elements' measured enthalpies of atomisation at 298 K", "source": "for the elements, Li, A Compendium of Geochemistry, 2000, Table I-2, mostly from the NBS tables of 1982; Grønvold et al., The Actinide Chalcogenides, 1984, as quoted by Chandrasekharaiah and Margrave, J. Phys. Chem. Ref. Data 23, 499, 1994", "remark": "Vibrations, and the free atoms' spin–orbit coupling, usually put such a value below the cohesive energy that is calculated without them, most of all with light or with heavy elements."}], "calculated": {"the local density approximation": [{"method": "LDA", "program": "our DFT code", "notes": ["Its PAW files were made for PBE, and in tests two programs' LDA formation energies typically differed by 0.01 eV per atom, and by 0.02 in oxides."], "values": {"formation energy": -0.508}, "minus_measured": {"formation energy": 0.052}, "volume_above_measured_percent": -2.7, "vCPU_hours": 0.052, "longest_run": "Our DFT code, LDA single point with band energies (12 atoms, 108 k-points, bands at 66 k-points): 10 s on 4 vCPUs (Intel Xeon)"}], "GGAs": [{"method": "AM05", "program": "VASP 6.6.1", "values": {"formation energy": -0.458}, "minus_measured": {"formation energy": 0.102}, "volume_above_measured_percent": -1.2}, {"method": "BLYP", "program": "our DFT code", "values": {"formation energy": -0.308}, "minus_measured": {"formation energy": 0.252}, "volume_above_measured_percent": 10.3, "vCPU_hours": 0.062, "longest_run": "Our DFT code, BLYP single point with band energies (12 atoms, 5×5×5 k-mesh, bands at 36 k-points): 11 s on 4 vCPUs (Intel Xeon)"}, {"method": "PBE", "program": "VASP 6.6.1", "values": {"formation energy": -0.414}, "minus_measured": {"formation energy": 0.146}, "volume_above_measured_percent": 3.3}, {"method": "PBE", "program": "our DFT code", "values": {"formation energy": -0.417}, "minus_measured": {"formation energy": 0.143}, "volume_above_measured_percent": 3.3, "vCPU_hours": 0.064, "longest_run": "Our DFT code, PBE single point with band energies (12 atoms, 108 k-points, bands at 66 k-points): 13 s on 4 vCPUs (Intel Xeon)"}, {"method": "PBEsol", "program": "our DFT code", "values": {"formation energy": -0.489}, "minus_measured": {"formation energy": 0.071}, "volume_above_measured_percent": -0.9, "vCPU_hours": 0.058, "longest_run": "Our DFT code, PBEsol single point with band energies (12 atoms, 108 k-points, bands at 66 k-points): 12 s on 4 vCPUs (Intel Xeon)"}, {"method": "PBEsol", "program": "VASP 6.6.1", "values": {"formation energy": -0.485}, "minus_measured": {"formation energy": 0.075}, "volume_above_measured_percent": -0.8}, {"method": "revPBE", "program": "our DFT code", "values": {"formation energy": -0.328}, "minus_measured": {"formation energy": 0.232}, "volume_above_measured_percent": 4.7, "vCPU_hours": 0.064, "longest_run": "Our DFT code, revPBE single point with band energies (12 atoms, 5×5×5 k-mesh, bands at 48 k-points): 11 s on 4 vCPUs (Intel Xeon)"}, {"method": "RPBE", "program": "our DFT code", "values": {"formation energy": -0.3}, "minus_measured": {"formation energy": 0.26}, "volume_above_measured_percent": 5.3, "vCPU_hours": 0.06, "longest_run": "Our DFT code, RPBE single point with band energies (12 atoms, 5×5×5 k-mesh, bands at 48 k-points): 11 s on 4 vCPUs (Intel Xeon)"}], "GGAs with dispersion forces": [{"method": "BEEF-vdW", "program": "VASP 6.6.1", "values": {"formation energy": -0.366}, "minus_measured": {"formation energy": 0.194}, "volume_above_measured_percent": 5.5}, {"method": "optB86b-vdW", "program": "VASP 6.6.1", "values": {"formation energy": -0.437}, "minus_measured": {"formation energy": 0.123}, "volume_above_measured_percent": 2.1}, {"method": "optB88-vdW", "program": "VASP 6.6.1", "values": {"formation energy": -0.424}, "minus_measured": {"formation energy": 0.136}, "volume_above_measured_percent": 4.5}, {"method": "PBE+D3", "program": "our DFT code", "values": {"formation energy": -0.483}, "minus_measured": {"formation energy": 0.077}, "volume_above_measured_percent": 0.2, "vCPU_hours": 0.064, "longest_run": "Our DFT code, PBE+D3 single point with band energies (12 atoms, 108 k-points, bands at 66 k-points): 13 s on 4 vCPUs (Intel Xeon)"}, {"method": "rev-vdW-DF2", "program": "VASP 6.6.1", "values": {"formation energy": -0.44}, "minus_measured": {"formation energy": 0.12}, "volume_above_measured_percent": 2.2}, {"method": "revPBE+D3", "program": "our DFT code", "values": {"formation energy": -0.514}, "minus_measured": {"formation energy": 0.046}, "volume_above_measured_percent": -1.3, "vCPU_hours": 0.064, "longest_run": "Our DFT code, revPBE+D3 single point with band energies (12 atoms, 108 k-points, bands at 66 k-points): 10 s on 4 vCPUs (Intel Xeon)"}, {"method": "rVV10", "program": "VASP 6.6.1", "values": {"formation energy": -0.365}, "minus_measured": {"formation energy": 0.195}, "volume_above_measured_percent": 7.8}, {"method": "vdW-DF-cx", "program": "VASP 6.6.1", "values": {"formation energy": -0.454}, "minus_measured": {"formation energy": 0.106}, "volume_above_measured_percent": 0.6}, {"method": "vdW-DF2", "program": "VASP 6.6.1", "values": {"formation energy": -0.323}, "minus_measured": {"formation energy": 0.237}, "volume_above_measured_percent": 15.5}, {"method": "vdW-DF3-opt2", "program": "VASP 6.6.1", "values": {"formation energy": -0.448}, "minus_measured": {"formation energy": 0.112}, "volume_above_measured_percent": 1.8}], "meta-GGAs": [{"method": "LAK", "program": "VASP 6.6.1", "values": {"formation energy": -0.495}, "minus_measured": {"formation energy": 0.065}, "volume_above_measured_percent": 7.6}, {"method": "MS2", "program": "VASP 6.6.1", "values": {"formation energy": -0.528}, "minus_measured": {"formation energy": 0.032}, "volume_above_measured_percent": 0.6}, {"method": "OFR2", "program": "VASP 6.6.1", "notes": ["In our tests this functional took one or more elements, which it isn't run on, to energies that seem too low by over 0.1 eV per atom. A compound could do the same."], "values": {"formation energy": -0.508}, "minus_measured": {"formation energy": 0.052}, "volume_above_measured_percent": 0.2}, {"method": "revTPSS", "program": "VASP 6.6.1", "notes": ["In our tests this functional took one or more elements, which it isn't run on, to energies that seem too low by over 0.1 eV per atom. A compound could do the same."], "values": {"formation energy": -0.413}, "minus_measured": {"formation energy": 0.147}, "volume_above_measured_percent": 0.5}, {"method": "r²SCAN", "program": "our DFT code", "values": {"formation energy": -0.524, "cohesive energy": 4.31}, "minus_measured": {"formation energy": 0.036, "cohesive energy": -0.11}, "volume_above_measured_percent": 1.9, "vCPU_hours": 0.061, "longest_run": "Our DFT code, r²SCAN single point with band energies (12 atoms, 108 k-points, bands at 66 k-points): 12 s on 4 vCPUs (Intel Xeon)"}, {"method": "r²SCAN", "program": "VASP 6.6.1", "values": {"formation energy": -0.525, "cohesive energy": 4.31}, "minus_measured": {"formation energy": 0.035, "cohesive energy": -0.11}, "volume_above_measured_percent": 1.7}, {"method": "r²SCAN", "program": "ABINIT 10.8.3", "values": {"formation energy": -0.524}, "minus_measured": {"formation energy": 0.036}, "volume_above_measured_percent": 2.2}, {"method": "r²SCAN+D3", "program": "our DFT code", "values": {"formation energy": -0.558}, "minus_measured": {"formation energy": 0.002}, "volume_above_measured_percent": 0.4, "vCPU_hours": 0.063, "longest_run": "Our DFT code, r²SCAN+D3 single point (12 atoms, 54 k-points, spin-polarised): 10 s on 4 vCPUs (Intel Xeon)"}, {"method": "r²SCAN+D4", "program": "our DFT code", "values": {"formation energy": -0.555}, "minus_measured": {"formation energy": 0.005}, "volume_above_measured_percent": 0.9, "vCPU_hours": 0.061, "longest_run": "Our DFT code, r²SCAN+D4 single point with band energies (12 atoms, 108 k-points, bands at 66 k-points): 13 s on 4 vCPUs (Intel Xeon)"}, {"method": "r²SCAN+rVV10", "program": "our DFT code", "values": {"formation energy": -0.55, "cohesive energy": 4.58}, "minus_measured": {"formation energy": 0.01, "cohesive energy": 0.16}, "volume_above_measured_percent": 0.8, "vCPU_hours": 0.076, "longest_run": "Our DFT code, r²SCAN+rVV10 single point with band energies (12 atoms, 108 k-points, bands at 66 k-points): 16 s on 4 vCPUs (Intel Xeon 6975P-C)"}, {"method": "r²SCAN-L", "program": "VASP 6.6.1", "notes": ["In our tests this functional took one or more elements, which it isn't run on, to energies that seem too low by over 0.1 eV per atom. A compound could do the same."], "values": {"formation energy": -0.473}, "minus_measured": {"formation energy": 0.087}, "volume_above_measured_percent": 3.8}, {"method": "SCAN", "program": "VASP 6.6.1", "values": {"formation energy": -0.507}, "minus_measured": {"formation energy": 0.053}, "volume_above_measured_percent": 0.7}], "hybrid functionals": [{"method": "B3LYP", "program": "our DFT code", "values": {"formation energy": -0.537}, "minus_measured": {"formation energy": 0.023}, "volume_above_measured_percent": 6.2, "vCPU_hours": 1.9, "longest_run": "Our DFT code, B3LYP relaxation (12 atoms, 54 k-points, 5 steps): 1.9 min on 16 vCPUs (AMD EPYC)"}, {"method": "HSE06", "program": "our DFT code", "values": {"formation energy": -0.661}, "minus_measured": {"formation energy": -0.101}, "volume_above_measured_percent": -0.1, "vCPU_hours": 1.5, "longest_run": "Our DFT code, HSE06 single point (12 atoms, 54 k-points, spin-polarised): 1.9 min on 16 vCPUs (Intel Xeon)"}, {"method": "HSE06", "program": "VASP 6.6.1", "values": {"formation energy": -0.663}, "minus_measured": {"formation energy": -0.103}, "volume_above_measured_percent": -0.2}, {"method": "HSE06+D3", "program": "our DFT code", "values": {"formation energy": -0.749}, "minus_measured": {"formation energy": -0.189}, "volume_above_measured_percent": -3.5, "vCPU_hours": 1.4, "longest_run": "Our DFT code, HSE06+D3 relaxation (12 atoms, 54 k-points, 5 steps): 70 s on 16 vCPUs (Intel Xeon)"}, {"method": "HSEsol", "program": "our DFT code", "values": {"formation energy": -0.723}, "minus_measured": {"formation energy": -0.163}, "volume_above_measured_percent": -2.5, "vCPU_hours": 1.7, "longest_run": "Our DFT code, HSEsol relaxation (12 atoms, 54 k-points, 5 steps): 1.8 min on 16 vCPUs (AMD EPYC)"}, {"method": "PBE0", "program": "our DFT code", "values": {"formation energy": -0.684}, "minus_measured": {"formation energy": -0.124}, "volume_above_measured_percent": 0.1, "vCPU_hours": 2.8, "longest_run": "Our DFT code, PBE0 single point with band energies (12 atoms, 5×5×5 k-mesh, bands at 1 k-point): 3.3 min on 16 vCPUs (Intel Xeon)"}, {"method": "r²SCAN0", "program": "our DFT code", "values": {"formation energy": -0.755}, "minus_measured": {"formation energy": -0.195}, "volume_above_measured_percent": -0.2, "vCPU_hours": 1.4, "longest_run": "Our DFT code, r²SCAN0 single point (12 atoms, 54 k-points, spin-polarised): 78 s on 16 vCPUs (Intel Xeon)"}, {"method": "r²SCANh", "program": "our DFT code", "values": {"formation energy": -0.61}, "minus_measured": {"formation energy": -0.05}, "volume_above_measured_percent": 0.8, "vCPU_hours": 1.3, "longest_run": "Our DFT code, r²SCANh relaxation (12 atoms, 54 k-points, 5 steps): 72 s on 16 vCPUs (AMD EPYC)"}]}}